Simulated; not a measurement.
{"formula": "ZnTe", "space_group": "F-43m", "property": "optical phonons", "units": {"highest phonon at Γ without LO–TO splitting": "cm⁻¹"}, "notes": ["A measured frequency includes anharmonicity, which a harmonic one leaves out, and a mode that the measurement doesn't see can lie higher.", "The starting structure is a measured one from the Crystallography Open Database, with 2 atoms in the primitive cell.", "A method without structure_from relaxed the crystal itself. Its time sums all of its runs on this crystal, with any search of magnetic orders. A method with structure_from starts from that ground state, whose runs its time leaves out, and so does one with relaxed_again_from, which then relaxes the crystal by its own method. Runs on elements and free atoms, which many crystals share, are mostly left out too. Machines differ, so like runs' times can differ severalfold. K-points are counted before symmetry."], "measured": [{"quantity": "highest zone-centre phonon that isn't an LO mode", "value": 177, "conditions": "at room temperature, by inelastic neutron scattering, on a composite of 16 twinned crystals", "source": "Vagelatos et al., The Journal of Chemical Physics, 1974"}], "calculated": {"learned potentials": [{"method": "PET-MAD, harmonic, on a structure that the potential relaxed and DFT didn't", "program": "the learned potential PET-MAD", "relaxed_again_from": "r²SCAN+rVV10", "calculation": "harmonic phonons in a learned potential", "values": {"highest phonon at Γ without LO–TO splitting": 180}, "minus_measured": {"highest phonon at Γ without LO–TO splitting": 3}, "vCPU_hours": 0.026, "longest_run": "phonopy, phonon spectrum and thermal properties from given force constants (2 atoms): 2 s on 4 vCPUs (AMD EPYC)"}, {"method": "PET-OMAD, harmonic, on a structure that the potential relaxed and DFT didn't", "program": "the learned potential PET-OMAD", "relaxed_again_from": "r²SCAN+rVV10", "calculation": "harmonic phonons in a learned potential", "values": {"highest phonon at Γ without LO–TO splitting": 184}, "minus_measured": {"highest phonon at Γ without LO–TO splitting": 7}, "vCPU_hours": 0.02, "longest_run": "phonopy, phonon dispersion from given force constants (2 atoms): 2 s on 4 vCPUs (AMD EPYC)"}, {"method": "PET-OMat, harmonic, on a structure that the potential relaxed and DFT didn't", "program": "the learned potential PET-OMat", "relaxed_again_from": "r²SCAN+rVV10", "calculation": "harmonic phonons in a learned potential", "values": {"highest phonon at Γ without LO–TO splitting": 167}, "minus_measured": {"highest phonon at Γ without LO–TO splitting": -10}, "vCPU_hours": 0.018, "longest_run": "phonopy, phonon spectrum and thermal properties from given force constants (2 atoms): 2 s on 4 vCPUs (AMD EPYC)"}], "the local density approximation": [{"method": "LDA", "program": "our DFT code", "structure_from": "LDA", "calculation": "lattice dynamics at Γ", "values": {"highest phonon at Γ without LO–TO splitting": 188}, "minus_measured": {"highest phonon at Γ without LO–TO splitting": 11}, "vCPU_hours": 0.0044, "longest_run": "Our DFT code, LDA DFPT Γ-point phonons with their ground state (2 atoms, 432 k-points): 4 s on 4 vCPUs (Intel Xeon)"}], "GGAs": [{"method": "AM05", "program": "VASP 6.6.1", "structure_from": "AM05", "calculation": "lattice dynamics at Γ", "values": {"highest phonon at Γ without LO–TO splitting": 177}, "minus_measured": {"highest phonon at Γ without LO–TO splitting": 0}}, {"method": "BLYP", "program": "our DFT code", "structure_from": "BLYP", "calculation": "lattice dynamics at Γ", "values": {"highest phonon at Γ without LO–TO splitting": 152}, "minus_measured": {"highest phonon at Γ without LO–TO splitting": -25}, "vCPU_hours": 0.0067, "longest_run": "Our DFT code, BLYP DFPT Γ-point phonons with their ground state (2 atoms, 9×9×9 k-mesh): 6 s on 4 vCPUs (Intel Xeon)"}, {"method": "PBE", "program": "our DFT code", "structure_from": "PBE", "calculation": "lattice dynamics at Γ", "values": {"highest phonon at Γ without LO–TO splitting": 168}, "minus_measured": {"highest phonon at Γ without LO–TO splitting": -9}, "vCPU_hours": 0.0056, "longest_run": "Our DFT code, PBE DFPT Γ-point phonons with their ground state (2 atoms, 7×7×7 k-mesh): 5 s on 4 vCPUs (Intel Xeon)"}, {"method": "PBEsol", "program": "our DFT code", "structure_from": "PBEsol", "calculation": "lattice dynamics at Γ", "values": {"highest phonon at Γ without LO–TO splitting": 181}, "minus_measured": {"highest phonon at Γ without LO–TO splitting": 4}, "vCPU_hours": 0.0033, "longest_run": "Our DFT code, PBEsol DFPT Γ-point phonons with their ground state (2 atoms, 7×7×7 k-mesh): 3 s on 4 vCPUs (Intel Xeon)"}, {"method": "revPBE", "program": "our DFT code", "structure_from": "revPBE", "calculation": "lattice dynamics at Γ", "values": {"highest phonon at Γ without LO–TO splitting": 161}, "minus_measured": {"highest phonon at Γ without LO–TO splitting": -16}, "vCPU_hours": 0.016, "longest_run": "Our DFT code, revPBE DFPT Γ-point phonons with their ground state (2 atoms, 7×7×7 k-mesh): 14 s on 4 vCPUs (Intel Xeon)"}, {"method": "RPBE", "program": "our DFT code", "structure_from": "RPBE", "calculation": "lattice dynamics at Γ", "values": {"highest phonon at Γ without LO–TO splitting": 158}, "minus_measured": {"highest phonon at Γ without LO–TO splitting": -19}, "vCPU_hours": 0.0044, "longest_run": "Our DFT code, RPBE DFPT Γ-point phonons with their ground state (2 atoms, 7×7×7 k-mesh): 4 s on 4 vCPUs (Intel Xeon)"}], "GGAs with dispersion forces": [{"method": "BEEF-vdW", "program": "VASP 6.6.1", "structure_from": "BEEF-vdW", "calculation": "lattice dynamics at Γ", "values": {"highest phonon at Γ without LO–TO splitting": 162}, "minus_measured": {"highest phonon at Γ without LO–TO splitting": -15}}, {"method": "optB86b-vdW", "program": "VASP 6.6.1", "structure_from": "optB86b-vdW", "calculation": "lattice dynamics at Γ", "values": {"highest phonon at Γ without LO–TO splitting": 175}, "minus_measured": {"highest phonon at Γ without LO–TO splitting": -2}}, {"method": "optB88-vdW", "program": "VASP 6.6.1", "structure_from": "optB88-vdW", "calculation": "lattice dynamics at Γ", "values": {"highest phonon at Γ without LO–TO splitting": 170}, "minus_measured": {"highest phonon at Γ without LO–TO splitting": -7}}, {"method": "PBE+D3", "program": "our DFT code", "structure_from": "PBE+D3", "calculation": "lattice dynamics at Γ", "values": {"highest phonon at Γ without LO–TO splitting": 182}, "minus_measured": {"highest phonon at Γ without LO–TO splitting": 5}, "vCPU_hours": 0.0033, "longest_run": "Our DFT code, PBE+D3 DFPT Γ-point phonons with their ground state (2 atoms, 7×7×7 k-mesh): 3 s on 4 vCPUs (AMD EPYC)"}, {"method": "rev-vdW-DF2", "program": "VASP 6.6.1", "structure_from": "rev-vdW-DF2", "calculation": "lattice dynamics at Γ", "values": {"highest phonon at Γ without LO–TO splitting": 173}, "minus_measured": {"highest phonon at Γ without LO–TO splitting": -4}}, {"method": "revPBE+D3", "program": "our DFT code", "structure_from": "revPBE+D3", "calculation": "lattice dynamics at Γ", "values": {"highest phonon at Γ without LO–TO splitting": 187}, "minus_measured": {"highest phonon at Γ without LO–TO splitting": 10}, "vCPU_hours": 0.0044, "longest_run": "Our DFT code, revPBE+D3 DFPT Γ-point phonons with their ground state (2 atoms, 432 k-points): 4 s on 4 vCPUs (Intel Xeon)"}, {"method": "rVV10", "program": "VASP 6.6.1", "structure_from": "rVV10", "calculation": "lattice dynamics at Γ", "values": {"highest phonon at Γ without LO–TO splitting": 167}, "minus_measured": {"highest phonon at Γ without LO–TO splitting": -10}}, {"method": "vdW-DF-cx", "program": "VASP 6.6.1", "structure_from": "vdW-DF-cx", "calculation": "lattice dynamics at Γ", "values": {"highest phonon at Γ without LO–TO splitting": 179}, "minus_measured": {"highest phonon at Γ without LO–TO splitting": 2}}, {"method": "vdW-DF2", "program": "VASP 6.6.1", "structure_from": "vdW-DF2", "calculation": "lattice dynamics at Γ", "values": {"highest phonon at Γ without LO–TO splitting": 148}, "minus_measured": {"highest phonon at Γ without LO–TO splitting": -29}}, {"method": "vdW-DF3-opt2", "program": "VASP 6.6.1", "structure_from": "vdW-DF3-opt2", "calculation": "lattice dynamics at Γ", "values": {"highest phonon at Γ without LO–TO splitting": 175}, "minus_measured": {"highest phonon at Γ without LO–TO splitting": -2}}], "meta-GGAs": [{"method": "LAK", "program": "VASP 6.6.1", "structure_from": "LAK", "calculation": "lattice dynamics at Γ", "values": {"highest phonon at Γ without LO–TO splitting": 171}, "minus_measured": {"highest phonon at Γ without LO–TO splitting": -6}}, {"method": "MS2", "program": "VASP 6.6.1", "structure_from": "MS2", "calculation": "lattice dynamics at Γ", "values": {"highest phonon at Γ without LO–TO splitting": 177}, "minus_measured": {"highest phonon at Γ without LO–TO splitting": 0}}, {"method": "OFR2", "program": "VASP 6.6.1", "structure_from": "OFR2", "calculation": "lattice dynamics at Γ", "values": {"highest phonon at Γ without LO–TO splitting": 181}, "minus_measured": {"highest phonon at Γ without LO–TO splitting": 4}}, {"method": "revTPSS", "program": "VASP 6.6.1", "structure_from": "revTPSS", "calculation": "lattice dynamics at Γ", "values": {"highest phonon at Γ without LO–TO splitting": 173}, "minus_measured": {"highest phonon at Γ without LO–TO splitting": -4}}, {"method": "r²SCAN", "program": "our DFT code", "structure_from": "r²SCAN", "calculation": "lattice dynamics at Γ", "values": {"highest phonon at Γ without LO–TO splitting": 176}, "minus_measured": {"highest phonon at Γ without LO–TO splitting": -1}, "vCPU_hours": 0.037, "longest_run": "Our DFT code, r²SCAN DFPT Γ-point phonons with their ground state (2 atoms, 7×7×7 k-mesh): 33 s on 4 vCPUs (Intel Xeon)"}, {"method": "r²SCAN+D3", "program": "our DFT code", "structure_from": "r²SCAN+D3", "calculation": "lattice dynamics at Γ", "values": {"highest phonon at Γ without LO–TO splitting": 182}, "minus_measured": {"highest phonon at Γ without LO–TO splitting": 5}, "vCPU_hours": 0.011, "longest_run": "Our DFT code, r²SCAN+D3 DFPT Γ-point phonons with their ground state (2 atoms, 7×7×7 k-mesh): 10 s on 4 vCPUs (Intel Xeon)"}, {"method": "r²SCAN+D4", "program": "our DFT code", "structure_from": "r²SCAN+D4", "calculation": "lattice dynamics at Γ", "values": {"highest phonon at Γ without LO–TO splitting": 180}, "minus_measured": {"highest phonon at Γ without LO–TO splitting": 3}, "vCPU_hours": 0.0078, "longest_run": "Our DFT code, r²SCAN+D4 finite-difference Γ-point phonons with their ground state (2 atoms, 7×7×7 k-mesh): 7 s on 4 vCPUs (Intel Xeon)"}, {"method": "r²SCAN+rVV10", "program": "our DFT code", "structure_from": "r²SCAN+rVV10", "calculation": "lattice dynamics at Γ", "values": {"highest phonon at Γ without LO–TO splitting": 181}, "minus_measured": {"highest phonon at Γ without LO–TO splitting": 4}, "vCPU_hours": 0.024, "longest_run": "Our DFT code, r²SCAN+rVV10 finite-difference Γ-point phonons with their ground state (2 atoms, 7×7×7 k-mesh): 22 s on 4 vCPUs (Intel Xeon)"}, {"method": "SCAN", "program": "VASP 6.6.1", "structure_from": "SCAN", "calculation": "lattice dynamics at Γ", "values": {"highest phonon at Γ without LO–TO splitting": 178}, "minus_measured": {"highest phonon at Γ without LO–TO splitting": 1}}], "hybrid functionals": [{"method": "B3LYP", "program": "our DFT code", "structure_from": "B3LYP", "calculation": "lattice dynamics at Γ", "values": {"highest phonon at Γ without LO–TO splitting": 161}, "minus_measured": {"highest phonon at Γ without LO–TO splitting": -16}, "vCPU_hours": 0.24, "longest_run": "Our DFT code, B3LYP DFPT Γ-point phonons with their ground state (2 atoms, 7×7×7 k-mesh): 54 s on 16 vCPUs (Intel Xeon)"}, {"method": "HSE06", "program": "our DFT code", "structure_from": "HSE06", "calculation": "lattice dynamics at Γ", "values": {"highest phonon at Γ without LO–TO splitting": 174}, "minus_measured": {"highest phonon at Γ without LO–TO splitting": -3}, "vCPU_hours": 0.37, "longest_run": "Our DFT code, HSE06 DFPT Γ-point phonons with their ground state (2 atoms, 6×6×6 k-mesh): 84 s on 16 vCPUs (Intel Xeon)"}, {"method": "HSE06+D3", "program": "our DFT code", "structure_from": "HSE06+D3", "calculation": "lattice dynamics at Γ", "values": {"highest phonon at Γ without LO–TO splitting": 190}, "minus_measured": {"highest phonon at Γ without LO–TO splitting": 13}, "vCPU_hours": 0.22, "longest_run": "Our DFT code, HSE06+D3 DFPT Γ-point phonons with their ground state (2 atoms, 7×7×7 k-mesh): 49 s on 16 vCPUs (Intel Xeon)"}, {"method": "HSEsol", "program": "our DFT code", "structure_from": "HSEsol", "calculation": "lattice dynamics at Γ", "values": {"highest phonon at Γ without LO–TO splitting": 183}, "minus_measured": {"highest phonon at Γ without LO–TO splitting": 6}, "vCPU_hours": 0.2, "longest_run": "Our DFT code, HSEsol DFPT Γ-point phonons with their ground state (2 atoms, 7×7×7 k-mesh): 46 s on 16 vCPUs (Intel Xeon)"}, {"method": "PBE0", "program": "our DFT code", "structure_from": "PBE0", "calculation": "lattice dynamics at Γ", "values": {"highest phonon at Γ without LO–TO splitting": 175}, "minus_measured": {"highest phonon at Γ without LO–TO splitting": -2}, "vCPU_hours": 0.12, "longest_run": "Our DFT code, PBE0 DFPT Γ-point phonons with their ground state (2 atoms, 6×6×6 k-mesh): 28 s on 16 vCPUs (Intel Xeon)"}, {"method": "r²SCAN0", "program": "our DFT code", "structure_from": "r²SCAN0", "calculation": "lattice dynamics at Γ", "values": {"highest phonon at Γ without LO–TO splitting": 179}, "minus_measured": {"highest phonon at Γ without LO–TO splitting": 2}, "vCPU_hours": 0.25, "longest_run": "Our DFT code, r²SCAN0 DFPT Γ-point phonons with their ground state (2 atoms, 7×7×7 k-mesh): 56 s on 16 vCPUs (Intel Xeon)"}, {"method": "r²SCANh", "program": "our DFT code", "structure_from": "r²SCANh", "calculation": "lattice dynamics at Γ", "values": {"highest phonon at Γ without LO–TO splitting": 177}, "minus_measured": {"highest phonon at Γ without LO–TO splitting": 0}, "vCPU_hours": 0.6, "longest_run": "Our DFT code, r²SCANh DFPT Γ-point phonons with their ground state (2 atoms, 7×7×7 k-mesh): 2.3 min on 16 vCPUs (Intel Xeon)"}]}, "without_a_value": [{"methods": ["lattice dynamics at Γ, on r²SCAN-L in VASP"], "why": "It gave no result. The electrons did not reach self-consistency in VASP."}]}